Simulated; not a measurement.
{"formula": "Sr(N3)2", "space_group": "Fddd", "property": "cell", "units": {"volume": "Å³ per atom", "a": "Å", "b": "Å", "c": "Å"}, "notes": ["The measured volume is a single paper's, mostly at room temperature, and other papers' can differ from it by 1 or 2%.", "A calculated cell leaves out zero-point and thermal expansion, unless its method names them.", "The starting structure is a measured one from the Crystallography Open Database, with 14 atoms in the primitive cell.", "A method without structure_from relaxed the crystal itself. Its time sums all of its runs on this crystal, with any search of magnetic orders. A method with structure_from starts from that ground state, whose runs its time leaves out, and so does one with relaxed_again_from, which then relaxes the crystal by its own method. Runs on elements and free atoms, which many crystals share, are mostly left out too. Machines differ, so like runs' times can differ severalfold. K-points are counted before symmetry."], "measured": [{"quantity": "volume", "value": 14.92, "conditions": "at an unlisted temperature", "source": "Reckeweg and Simon, Zeitschrift für Naturforschung B 58, 1097, 2003; COD 7222771"}, {"quantity": "a", "value": 6.12, "conditions": "at an unlisted temperature", "source": "Reckeweg and Simon, Zeitschrift für Naturforschung B 58, 1097, 2003; COD 7222771"}, {"quantity": "b", "value": 11.546, "conditions": "at an unlisted temperature", "source": "Reckeweg and Simon, Zeitschrift für Naturforschung B 58, 1097, 2003; COD 7222771"}, {"quantity": "c", "value": 11.826, "conditions": "at an unlisted temperature", "source": "Reckeweg and Simon, Zeitschrift für Naturforschung B 58, 1097, 2003; COD 7222771"}], "calculated": {"the local density approximation": [{"method": "LDA", "program": "dft", "values": {"volume": 13.78, "a": 6.007, "b": 11.369, "c": 11.301}, "minus_measured": {"volume": -1.14, "a": -0.113, "b": -0.177, "c": -0.525}, "volume_above_measured_percent": -7.7, "vCPU_hours": 0.067, "longest_run": "LDA relaxation (14 atoms, 45 k-points, 8 steps): 28 s on 4 vCPUs (AMD EPYC)"}], "GGAs": [{"method": "BLYP", "program": "dft", "values": {"volume": 16.15, "a": 6.225, "b": 11.733, "c": 12.386}, "minus_measured": {"volume": 1.23, "a": 0.105, "b": 0.187, "c": 0.56}, "volume_above_measured_percent": 8.3, "vCPU_hours": 0.063, "longest_run": "BLYP relaxation (14 atoms, 45 k-points, 7 steps): 19 s on 4 vCPUs (AMD EPYC)"}, {"method": "PBE", "program": "dft", "values": {"volume": 15.57, "a": 6.173, "b": 11.639, "c": 12.135}, "minus_measured": {"volume": 0.65, "a": 0.053, "b": 0.093, "c": 0.309}, "volume_above_measured_percent": 4.3, "vCPU_hours": 0.057, "longest_run": "PBE single point with band energies (14 atoms, 45 k-points, bands at 57 k-points): 15 s on 4 vCPUs (AMD EPYC)"}, {"method": "PBEsol", "program": "dft", "values": {"volume": 14.66, "a": 6.092, "b": 11.491, "c": 11.724}, "minus_measured": {"volume": -0.26, "a": -0.028, "b": -0.055, "c": -0.102}, "volume_above_measured_percent": -1.8, "vCPU_hours": 0.068, "longest_run": "PBEsol relaxation (14 atoms, 45 k-points, 8 steps): 27 s on 4 vCPUs (AMD EPYC)"}, {"method": "revPBE", "program": "dft", "values": {"volume": 16.47, "a": 6.236, "b": 11.796, "c": 12.539}, "minus_measured": {"volume": 1.55, "a": 0.116, "b": 0.25, "c": 0.713}, "volume_above_measured_percent": 10.4, "vCPU_hours": 0.061, "longest_run": "revPBE single point (14 atoms, 192 k-points): 21 s on 4 vCPUs (AMD EPYC)"}, {"method": "RPBE", "program": "dft", "values": {"volume": 16.71, "a": 6.253, "b": 11.849, "c": 12.629}, "minus_measured": {"volume": 1.79, "a": 0.133, "b": 0.303, "c": 0.803}, "volume_above_measured_percent": 12.0, "vCPU_hours": 0.064, "longest_run": "RPBE single point (14 atoms, 192 k-points): 17 s on 4 vCPUs (AMD EPYC)"}], "GGAs with dispersion forces": [{"method": "PBE+D3", "program": "dft", "values": {"volume": 15.03, "a": 6.155, "b": 11.578, "c": 11.815}, "minus_measured": {"volume": 0.11, "a": 0.035, "b": 0.032, "c": -0.011}, "volume_above_measured_percent": 0.7, "vCPU_hours": 0.048, "longest_run": "PBE+D3 single point with band energies (14 atoms, 45 k-points, bands at 11 k-points): 11 s on 4 vCPUs (AMD EPYC)"}, {"method": "revPBE+D3", "program": "dft", "values": {"volume": 15.34, "a": 6.221, "b": 11.633, "c": 11.867}, "minus_measured": {"volume": 0.42, "a": 0.101, "b": 0.087, "c": 0.041}, "volume_above_measured_percent": 2.8, "vCPU_hours": 0.056, "longest_run": "revPBE+D3 single point (14 atoms, 192 k-points): 18 s on 4 vCPUs (AMD EPYC)"}], "meta-GGAs": [{"method": "r²SCAN", "program": "dft", "values": {"volume": 14.91, "a": 6.108, "b": 11.575, "c": 11.811}, "minus_measured": {"volume": -0.01, "a": -0.012, "b": 0.029, "c": -0.015}, "volume_above_measured_percent": -0.1, "vCPU_hours": 0.069, "longest_run": "r²SCAN relaxation (14 atoms, 45 k-points, 6 steps): 31 s on 4 vCPUs (AMD EPYC)"}, {"method": "r²SCAN+D3", "program": "dft", "values": {"volume": 14.69, "a": 6.098, "b": 11.546, "c": 11.681}, "minus_measured": {"volume": -0.23, "a": -0.022, "b": 0.0, "c": -0.145}, "volume_above_measured_percent": -1.6, "vCPU_hours": 0.076, "longest_run": "r²SCAN+D3 single point with band energies (14 atoms, 45 k-points, bands at 57 k-points): 24 s on 4 vCPUs (AMD EPYC)"}, {"method": "r²SCAN+D4", "program": "dft", "values": {"volume": 14.94, "a": 6.12, "b": 11.584, "c": 11.802}, "minus_measured": {"volume": 0.02, "a": 0.0, "b": 0.038, "c": -0.024}, "volume_above_measured_percent": 0.1, "vCPU_hours": 0.079, "longest_run": "r²SCAN+D4 single point with band energies (14 atoms, 45 k-points, bands at 57 k-points): 24 s on 4 vCPUs (AMD EPYC)"}, {"method": "r²SCAN+rVV10", "program": "dft", "values": {"volume": 14.56, "a": 6.08, "b": 11.55, "c": 11.612}, "minus_measured": {"volume": -0.36, "a": -0.04, "b": 0.004, "c": -0.214}, "volume_above_measured_percent": -2.4, "vCPU_hours": 0.13, "longest_run": "r²SCAN+rVV10 single point (14 atoms, 6×6×6 k-mesh): 22 s on 4 vCPUs (AMD EPYC)"}], "hybrid functionals": [{"method": "B3LYP", "program": "dft", "values": {"volume": 15.67, "a": 6.168, "b": 11.643, "c": 12.217}, "minus_measured": {"volume": 0.75, "a": 0.048, "b": 0.097, "c": 0.391}, "volume_above_measured_percent": 5.0, "vCPU_hours": 0.52, "longest_run": "B3LYP relaxation (14 atoms, 3×3×3 k-mesh, 7 steps): 80 s on 16 vCPUs (Intel Xeon)"}, {"method": "HSE06", "program": "dft", "values": {"volume": 15.24, "a": 6.122, "b": 11.581, "c": 12.033}, "minus_measured": {"volume": 0.32, "a": 0.002, "b": 0.035, "c": 0.207}, "volume_above_measured_percent": 2.1, "vCPU_hours": 0.52, "longest_run": "HSE06 relaxation (14 atoms, 3×3×3 k-mesh, 6 steps): 69 s on 16 vCPUs (Intel Xeon)"}, {"method": "HSE06+D3", "program": "dft", "values": {"volume": 14.67, "a": 6.093, "b": 11.513, "c": 11.712}, "minus_measured": {"volume": -0.25, "a": -0.027, "b": -0.033, "c": -0.114}, "volume_above_measured_percent": -1.7, "vCPU_hours": 0.25, "longest_run": "r²SCAN+rVV10 single point (14 atoms, 6×6×6 k-mesh): 22 s on 4 vCPUs (AMD EPYC)"}, {"method": "HSEsol", "program": "dft", "values": {"volume": 14.54, "a": 6.061, "b": 11.463, "c": 11.724}, "minus_measured": {"volume": -0.38, "a": -0.059, "b": -0.083, "c": -0.102}, "volume_above_measured_percent": -2.5, "vCPU_hours": 0.77, "longest_run": "HSEsol single point with band energies (14 atoms, 3×3×3 k-mesh, bands at 5 k-points): 76 s on 16 vCPUs (Intel Xeon)"}, {"method": "PBE0", "program": "dft", "values": {"volume": 15.2, "a": 6.119, "b": 11.576, "c": 12.017}, "minus_measured": {"volume": 0.28, "a": -0.001, "b": 0.03, "c": 0.191}, "volume_above_measured_percent": 1.9, "vCPU_hours": 0.42, "longest_run": "PBE0 single point with band energies (14 atoms, 3×3×3 k-mesh, bands at 6 k-points): 43 s on 16 vCPUs (Intel Xeon)"}, {"method": "r²SCAN0", "program": "dft", "values": {"volume": 14.77, "a": 6.077, "b": 11.537, "c": 11.797}, "minus_measured": {"volume": -0.15, "a": -0.043, "b": -0.009, "c": -0.029}, "volume_above_measured_percent": -1.0, "vCPU_hours": 0.21, "longest_run": "r²SCAN relaxation (14 atoms, 45 k-points, 6 steps): 31 s on 4 vCPUs (AMD EPYC)"}, {"method": "r²SCANh", "program": "dft", "values": {"volume": 14.87, "a": 6.094, "b": 11.568, "c": 11.812}, "minus_measured": {"volume": -0.05, "a": -0.026, "b": 0.022, "c": -0.014}, "volume_above_measured_percent": -0.4, "vCPU_hours": 0.24, "longest_run": "r²SCAN relaxation (14 atoms, 45 k-points, 6 steps): 31 s on 4 vCPUs (AMD EPYC)"}]}}